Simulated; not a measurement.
{"formula": "ZrS2", "space_group": "P-3m1", "property": "formation and cohesive energy", "units": {"formation energy": "eV per atom", "cohesive energy": "eV per atom"}, "notes": ["A measured enthalpy of formation is usually for about 298 K, and from the elements in their standard states. It includes zero-point motion and the heat that the compound and its elements take up from 0 K, which a calculated formation energy leaves out.", "The starting structure is a calculated one from the Materials Project, with 3 atoms in the primitive cell.", "A method without structure_from relaxed the crystal itself. Its time sums all of its runs on this crystal, with any search of magnetic orders. A method with structure_from starts from that ground state, whose runs its time leaves out, and so does one with relaxed_again_from, which then relaxes the crystal by its own method. Runs on elements and free atoms, which many crystals share, are mostly left out too. Machines differ, so like runs' times can differ severalfold. K-points are counted before symmetry."], "caution": "Some of these results are doubtful; see the notes after them.", "measured": [{"quantity": "enthalpy of formation", "value": -1.993, "conditions": "at 298 K, taken here to be of the form with space group P-3m1", "source": "quoted by Shang et al., Physical Review Materials, 2019"}, {"quantity": "cohesive energy", "value": 5.98, "conditions": "as an enthalpy, which we made from the first enthalpy of formation above and the elements' measured enthalpies of atomisation at 298 K", "source": "for the elements, McBride et al., NASA Glenn Coefficients for Calculating Thermodynamic Properties of Individual Species, 2002; Cox et al., CODATA Key Values for Thermodynamics, 1989", "remark": "Vibrations, and the free atoms' spin–orbit coupling, usually put such a value below the cohesive energy that is calculated without them, most of all with light or with heavy elements."}], "calculated": {"learned potentials": [{"method": "MACE-MPA-0 (a learned potential that was trained on PBE), at its own relaxed structure and not DFT's", "program": "UPET 0.3.1; MACE 0.3.16; ASE 3.30", "values": {"formation energy": -1.514}, "minus_measured": {"formation energy": 0.479}, "vCPU_hours": 0.39, "longest_run": "The learned potentials MACE-MPA-0, PET-MAD, PET-OMat and PET-OMATPES, relaxation in each (32 atoms): 1.9 min on 4 vCPUs (AMD EPYC)", "time_is_shared_with": ["PET-MAD", "PET-OMATPES", "PET-OMat"]}, {"method": "PET-MAD (a learned potential that was trained on r²SCAN), at its own relaxed structure and not DFT's", "program": "UPET 0.3.1; MACE 0.3.16; ASE 3.30", "values": {"formation energy": -1.797}, "minus_measured": {"formation energy": 0.196}, "vCPU_hours": 0.39, "longest_run": "The learned potentials MACE-MPA-0, PET-MAD, PET-OMat and PET-OMATPES, relaxation in each (32 atoms): 1.9 min on 4 vCPUs (AMD EPYC)", "time_is_shared_with": ["PET-OMATPES", "PET-OMat", "MACE-MPA-0"]}, {"method": "PET-OMat (a learned potential that was trained on PBE), at its own relaxed structure and not DFT's", "program": "UPET 0.3.1; MACE 0.3.16; ASE 3.30", "values": {"formation energy": -1.544}, "minus_measured": {"formation energy": 0.449}, "vCPU_hours": 0.39, "longest_run": "The learned potentials MACE-MPA-0, PET-MAD, PET-OMat and PET-OMATPES, relaxation in each (32 atoms): 1.9 min on 4 vCPUs (AMD EPYC)", "time_is_shared_with": ["PET-MAD", "PET-OMATPES", "MACE-MPA-0"]}, {"method": "PET-OMATPES (a learned potential that was trained on r²SCAN), at its own relaxed structure and not DFT's", "program": "UPET 0.3.1; MACE 0.3.16; ASE 3.30", "values": {"formation energy": -1.791}, "minus_measured": {"formation energy": 0.202}, "vCPU_hours": 0.39, "longest_run": "The learned potentials MACE-MPA-0, PET-MAD, PET-OMat and PET-OMATPES, relaxation in each (32 atoms): 1.9 min on 4 vCPUs (AMD EPYC)", "time_is_shared_with": ["PET-MAD", "PET-OMat", "MACE-MPA-0"]}], "the local density approximation": [{"method": "LDA", "program": "our DFT code", "notes": ["Its PAW files were made for PBE, and in tests two programs' LDA formation energies typically differed by 0.01 eV per atom, and by 0.02 in oxides."], "values": {"formation energy": -1.604}, "minus_measured": {"formation energy": 0.389}, "vCPU_hours": 0.031, "longest_run": "Our DFT code, LDA relaxation (3 atoms, 756 k-points, 5 steps): 10 s on 4 vCPUs (Intel Xeon)"}], "GGAs": [{"method": "BLYP", "program": "our DFT code", "caution": "Some of these results are doubtful; see the notes after them.", "values": {"formation energy": -1.662}, "minus_measured": {"formation energy": 0.331}, "vCPU_hours": 0.1, "longest_run": "Our DFT code, BLYP relaxation (3 atoms, 400 k-points, 16 steps): 39 s on 4 vCPUs (Intel Xeon)"}, {"method": "PBE", "program": "VASP 6.6.1", "values": {"formation energy": -1.561}, "minus_measured": {"formation energy": 0.432}}, {"method": "PBE", "program": "our DFT code", "values": {"formation energy": -1.566}, "minus_measured": {"formation energy": 0.427}, "vCPU_hours": 0.033, "longest_run": "Our DFT code, PBE relaxation (3 atoms, 144 k-points, 12 steps): 11 s on 4 vCPUs (Intel Xeon)"}, {"method": "PBEsol", "program": "our DFT code", "values": {"formation energy": -1.579}, "minus_measured": {"formation energy": 0.414}, "vCPU_hours": 0.036, "longest_run": "Our DFT code, PBEsol relaxation (3 atoms, 700 k-points, 5 steps): 9 s on 4 vCPUs (Intel Xeon)"}, {"method": "PBEsol", "program": "VASP 6.6.1", "values": {"formation energy": -1.574}, "minus_measured": {"formation energy": 0.419}}, {"method": "revPBE", "program": "our DFT code", "caution": "Some of these results are doubtful; see the notes after them.", "values": {"formation energy": -1.531}, "minus_measured": {"formation energy": 0.462}, "vCPU_hours": 0.068, "longest_run": "Our DFT code, revPBE relaxation (3 atoms, 450 k-points, 13 steps): 29 s on 4 vCPUs (Intel Xeon)"}, {"method": "RPBE", "program": "our DFT code", "caution": "Some of these results are doubtful; see the notes after them.", "values": {"formation energy": -1.527}, "minus_measured": {"formation energy": 0.466}, "vCPU_hours": 0.034, "longest_run": "Our DFT code, RPBE relaxation (3 atoms, 144 k-points, 16 steps): 12 s on 4 vCPUs (Intel Xeon)"}], "GGAs with dispersion forces": [{"method": "BEEF-vdW", "program": "VASP 6.6.1", "values": {"formation energy": -1.576}, "minus_measured": {"formation energy": 0.417}}, {"method": "optB86b-vdW", "program": "VASP 6.6.1", "values": {"formation energy": -1.639}, "minus_measured": {"formation energy": 0.354}}, {"method": "optB88-vdW", "program": "VASP 6.6.1", "values": {"formation energy": -1.687}, "minus_measured": {"formation energy": 0.306}}, {"method": "PBE+D3", "program": "our DFT code", "values": {"formation energy": -1.595}, "minus_measured": {"formation energy": 0.398}, "vCPU_hours": 0.036, "longest_run": "Our DFT code, PBE+D3 relaxation (3 atoms, 700 k-points, 5 steps): 9 s on 4 vCPUs (Intel Xeon)"}, {"method": "rev-vdW-DF2", "program": "VASP 6.6.1", "values": {"formation energy": -1.638}, "minus_measured": {"formation energy": 0.355}}, {"method": "revPBE+D3", "program": "our DFT code", "values": {"formation energy": -1.615}, "minus_measured": {"formation energy": 0.378}, "vCPU_hours": 0.039, "longest_run": "Our DFT code, revPBE+D3 relaxation (3 atoms, 700 k-points, 5 steps): 11 s on 4 vCPUs (Intel Xeon)"}, {"method": "rVV10", "program": "VASP 6.6.1", "values": {"formation energy": -1.609}, "minus_measured": {"formation energy": 0.384}}, {"method": "vdW-DF-cx", "program": "VASP 6.6.1", "values": {"formation energy": -1.624}, "minus_measured": {"formation energy": 0.369}}, {"method": "vdW-DF2", "program": "VASP 6.6.1", "values": {"formation energy": -1.715}, "minus_measured": {"formation energy": 0.278}}, {"method": "vdW-DF3-opt2", "program": "VASP 6.6.1", "values": {"formation energy": -1.641}, "minus_measured": {"formation energy": 0.352}}, {"method": "BEEF-vdW, with its ensemble's spread", "program": "VASP 6.6.1", "relaxed_again_from": "r²SCAN+rVV10", "uncertainty_of_the_calculation": {"formation energy": 0.13}, "values": {"formation energy": -1.576}, "minus_measured": {"formation energy": 0.417}}], "meta-GGAs": [{"method": "LAK", "program": "VASP 6.6.1", "values": {"formation energy": -1.794}, "minus_measured": {"formation energy": 0.199}}, {"method": "MS2", "program": "VASP 6.6.1", "values": {"formation energy": -1.687}, "minus_measured": {"formation energy": 0.306}}, {"method": "OFR2", "program": "VASP 6.6.1", "notes": ["In our tests this functional took one or more elements, which it isn't run on, to energies that seem too low by over 0.1 eV per atom. A compound could do the same."], "values": {"formation energy": -1.695}, "minus_measured": {"formation energy": 0.298}}, {"method": "revTPSS", "program": "VASP 6.6.1", "notes": ["In our tests this functional took one or more elements, which it isn't run on, to energies that seem too low by over 0.1 eV per atom. A compound could do the same."], "caution": "Some of these results are doubtful; see the notes after them.", "values": {"formation energy": -1.6}, "minus_measured": {"formation energy": 0.393}}, {"method": "r²SCAN", "program": "our DFT code", "values": {"formation energy": -1.793, "cohesive energy": 5.66}, "minus_measured": {"formation energy": 0.2, "cohesive energy": -0.32}, "vCPU_hours": 0.031, "longest_run": "Our DFT code, r²SCAN relaxation (3 atoms, 600 k-points, 6 steps): 12 s on 4 vCPUs (Intel Xeon)", "notes_on_the_results": {"notes": ["Its formation energy is from ω-Zr (space group P6/mmm, lower in r²SCAN than its usual form) and orthorhombic S₈ (space group Fddd)."]}}, {"method": "r²SCAN", "program": "VASP 6.6.1", "values": {"formation energy": -1.797, "cohesive energy": 5.64}, "minus_measured": {"formation energy": 0.196, "cohesive energy": -0.34}, "notes_on_the_results": {"notes": ["Its formation energy is from ω-Zr (space group P6/mmm, lower in r²SCAN than its usual form) and orthorhombic S₈ (space group Fddd)."]}}, {"method": "r²SCAN", "program": "ABINIT 10.8.3", "values": {"formation energy": -1.803}, "minus_measured": {"formation energy": 0.19}, "notes_on_the_results": {"notes": ["Its formation energy is from ω-Zr (space group P6/mmm, lower in r²SCAN than its usual form) and orthorhombic S₈ (space group Fddd)."]}}, {"method": "r²SCAN+D3", "program": "our DFT code", "values": {"formation energy": -1.797}, "minus_measured": {"formation energy": 0.196}, "vCPU_hours": 0.046, "longest_run": "Our DFT code, r²SCAN+D3 relaxation (3 atoms, 700 k-points, 5 steps): 15 s on 4 vCPUs (Intel Xeon)"}, {"method": "r²SCAN+D4", "program": "our DFT code", "values": {"formation energy": -1.804}, "minus_measured": {"formation energy": 0.189}, "vCPU_hours": 0.044, "longest_run": "Our DFT code, r²SCAN+D4 relaxation (3 atoms, 700 k-points, 5 steps): 14 s on 4 vCPUs (Intel Xeon)"}, {"method": "r²SCAN+rVV10", "program": "our DFT code", "values": {"formation energy": -1.796, "cohesive energy": 5.84}, "minus_measured": {"formation energy": 0.197, "cohesive energy": -0.14}, "vCPU_hours": 0.041, "longest_run": "Our DFT code, r²SCAN+rVV10 relaxation (3 atoms, 144 k-points, 9 steps): 15 s on 4 vCPUs (AMD EPYC)", "notes_on_the_results": {"notes": ["Its formation energy is from ω-Zr (space group P6/mmm, lower in r²SCAN+rVV10 than its usual form) and orthorhombic S₈ (space group Fddd)."]}}, {"method": "r²SCAN-L", "program": "VASP 6.6.1", "notes": ["In our tests this functional took one or more elements, which it isn't run on, to energies that seem too low by over 0.1 eV per atom. A compound could do the same."], "values": {"formation energy": -1.747}, "minus_measured": {"formation energy": 0.246}}, {"method": "SCAN", "program": "VASP 6.6.1", "values": {"formation energy": -1.799}, "minus_measured": {"formation energy": 0.194}}], "hybrid functionals": [{"method": "B3LYP", "program": "our DFT code", "caution": "Some of these results are doubtful; see the notes after them.", "values": {"formation energy": -1.825}, "minus_measured": {"formation energy": 0.168}, "vCPU_hours": 0.47, "longest_run": "Our DFT code, B3LYP relaxation (3 atoms, 75 k-points, 22 steps): 72 s on 16 vCPUs (AMD EPYC)"}, {"method": "HSE06", "program": "our DFT code", "values": {"formation energy": -1.751}, "minus_measured": {"formation energy": 0.242}, "vCPU_hours": 0.46, "longest_run": "Our DFT code, HSE06 single point with band energies (3 atoms, 243 k-points, bands at 2 k-points): 39 s on 16 vCPUs (AMD EPYC)"}, {"method": "HSE06", "program": "VASP 6.6.1", "values": {"formation energy": -1.743}, "minus_measured": {"formation energy": 0.25}}, {"method": "HSE06+D3", "program": "our DFT code", "values": {"formation energy": -1.75}, "minus_measured": {"formation energy": 0.243}, "vCPU_hours": 0.33, "longest_run": "Our DFT code, r²SCAN+rVV10 relaxation (3 atoms, 800 k-points, 11 steps): 45 s on 4 vCPUs (Intel Xeon)"}, {"method": "HSEsol", "program": "our DFT code", "values": {"formation energy": -1.757}, "minus_measured": {"formation energy": 0.236}, "vCPU_hours": 0.24, "longest_run": "Our DFT code, r²SCAN relaxation (3 atoms, 800 k-points, 8 steps): 21 s on 4 vCPUs (Intel Xeon)"}, {"method": "PBE0", "program": "our DFT code", "values": {"formation energy": -1.76}, "minus_measured": {"formation energy": 0.233}, "vCPU_hours": 0.45, "longest_run": "Our DFT code, PBE0 relaxation (3 atoms, 75 k-points, 9 steps): 38 s on 16 vCPUs (AMD EPYC)"}, {"method": "r²SCAN0", "program": "our DFT code", "values": {"formation energy": -1.898}, "minus_measured": {"formation energy": 0.095}, "vCPU_hours": 0.31, "longest_run": "Our DFT code, r²SCAN0 relaxation (3 atoms, 75 k-points, 4 steps): 28 s on 16 vCPUs (AMD EPYC)"}, {"method": "r²SCANh", "program": "our DFT code", "values": {"formation energy": -1.837}, "minus_measured": {"formation energy": 0.156}, "vCPU_hours": 0.37, "longest_run": "Our DFT code, r²SCANh single point with band energies (3 atoms, 243 k-points, bands at 4 k-points): 54 s on 16 vCPUs (Intel Xeon)"}], "the RPA": [{"method": "RPA", "program": "VASP 6.6.1", "structure_from": "r²SCAN+rVV10", "qualified_as": {"formation energy": "from hcp Zr"}, "uncertainty_of_the_calculation": {"formation energy": 0.03, "cohesive energy": 0.1}, "notes": ["The RPA's orbitals, r²SCAN's and not PBEsol's, were chosen here partly because they matched measured energies and volumes slightly better, in tests that may have included this crystal."], "values": {"formation energy": -1.72, "cohesive energy": 5.53}, "minus_measured": {"formation energy": 0.27, "cohesive energy": -0.45}}], "quantum Monte Carlo and coupled clusters": [{"method": "AFQMC", "program": "Our DFT code; VASP 6.6.1", "structure_from": "r²SCAN+rVV10", "uncertainty_of_the_calculation": {"cohesive energy": 0.12}, "notes": ["Our DFT code calculated the energy by auxiliary-field quantum Monte Carlo (AFQMC) for the structure that r²SCAN+rVV10 relaxed, in a supercell of 9 atoms at one k-point, with a basis made from PBEsol's orbitals. VASP carried it to the infinite crystal by the random-phase approximation (RPA) on Hartree–Fock orbitals."], "values": {"cohesive energy": 5.85}, "minus_measured": {"cohesive energy": -0.13}}, {"method": "diffusion Monte Carlo", "program": "QMCPACK 4.4.0; Quantum ESPRESSO 7.5", "structure_from": "r²SCAN+rVV10", "uncertainty_of_the_calculation": {"cohesive energy": 0.08}, "notes": ["Spin–orbit coupling, which is left out, lowers the free atoms by about 0.05 eV per atom, by measured or calculated levels, so the cohesive energy of ZrS₂ is too high by up to about that much, here and in a functional alike."], "values": {"cohesive energy": 5.75}, "minus_measured": {"cohesive energy": -0.23}}]}, "without_a_value": [{"methods": ["AM05 in VASP"], "why": "It gave no result. The electrons did not reach self-consistency."}], "notes_on_the_results": {"notes_on_several_methods": [{"methods": ["BLYP", "revPBE", "RPBE", "revTPSS", "B3LYP"], "note": "Its relaxation moved far from the starting structure, so its bonding may differ from the real crystal's."}, {"methods": ["BLYP", "revPBE", "RPBE", "revTPSS", "B3LYP"], "note": "Its layers, chains or molecules are all but unbound in this functional, so its volume probably depends on where the relaxation stopped."}]}}